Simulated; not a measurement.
{"formula": "CaF2", "space_group": "Fm-3m", "property": "heat capacity and entropy", "units": {"heat capacity": "J/(K·mol of atoms)", "standard entropy": "J/(K·mol of atoms)"}, "notes": ["A measured heat capacity is at constant pressure, and so tends to lie above one at constant volume. It also includes any share of the spins and of the conduction electrons.", "A measured entropy includes any share of the spins and of the conduction electrons, and what expansion adds, which a value at a fixed volume leaves out.", "The starting structure is a measured one from the Crystallography Open Database, with 3 atoms in the primitive cell.", "A method without structure_from relaxed the crystal itself. Its time sums all of its runs on this crystal, with any search of magnetic orders. A method with structure_from starts from that ground state, whose runs its time leaves out, and so does one with relaxed_again_from, which then relaxes the crystal by its own method. Runs on elements and free atoms, which many crystals share, are mostly left out too. Machines differ, so like runs' times can differ severalfold. K-points are counted before symmetry."], "measured": [{"quantity": "heat capacity", "value": 22.9, "conditions": "at 300 K", "source": "quoted by Nath et al., arXiv:1603.06924, 2016"}, {"quantity": "standard entropy", "value": 22.83, "conditions": "at 298 K, from a thermochemical table", "source": "quoted by the CRC Handbook of Chemistry and Physics, 2000"}], "calculated": {"learned potentials": [{"method": "PET-MAD", "program": "the learned potential PET-MAD", "relaxed_again_from": "r²SCAN", "calculation": "harmonic phonons in a learned potential", "qualified_as": {"heat capacity": "harmonic, at constant volume, on a structure that the potential relaxed and DFT didn't, at 298 K", "standard entropy": "harmonic, on a structure that the potential relaxed and DFT didn't, at 298 K"}, "values": {"heat capacity": 22.0, "standard entropy": 23.9}, "minus_measured": {"heat capacity": -0.9, "standard entropy": 1.1}, "vCPU_hours": 0.034, "longest_run": "phonopy, phonon spectrum and thermal properties from given force constants (3 atoms): 2 s on 4 vCPUs (Intel Xeon)"}, {"method": "PET-MAD, quasi-harmonic to first order, at constant pressure, on a structure that the potential relaxed and DFT didn't, at 300 K", "program": "the learned potential PET-MAD", "relaxed_again_from": "r²SCAN", "calculation": "quasi-harmonic phonons in a learned potential", "values": {"heat capacity": 22.3}, "minus_measured": {"heat capacity": -0.6}, "vCPU_hours": 0.063, "longest_run": "The learned potential PET-MAD, relaxation, and quasi-harmonic phonons in supercells (3-atom unit cell): 42 s on 4 vCPUs (AMD EPYC)"}, {"method": "PET-OMAD", "program": "the learned potential PET-OMAD", "relaxed_again_from": "r²SCAN", "calculation": "harmonic phonons in a learned potential", "qualified_as": {"heat capacity": "harmonic, at constant volume, on a structure that the potential relaxed and DFT didn't, at 298 K", "standard entropy": "harmonic, on a structure that the potential relaxed and DFT didn't, at 298 K"}, "values": {"heat capacity": 21.9, "standard entropy": 23.4}, "minus_measured": {"heat capacity": -1.0, "standard entropy": 0.6}, "vCPU_hours": 0.024, "longest_run": "phonopy, phonon spectrum and thermal properties from given force constants (3 atoms): 2 s on 4 vCPUs (Intel Xeon)"}, {"method": "PET-OMAD, quasi-harmonic to first order, at constant pressure, on a structure that the potential relaxed and DFT didn't, at 300 K", "program": "the learned potential PET-OMAD", "relaxed_again_from": "r²SCAN", "calculation": "quasi-harmonic phonons in a learned potential", "values": {"heat capacity": 22.7}, "minus_measured": {"heat capacity": -0.2}, "vCPU_hours": 0.044, "longest_run": "The learned potential PET-OMAD, relaxation, and quasi-harmonic phonons in supercells (3-atom unit cell): 29 s on 4 vCPUs (AMD EPYC)"}, {"method": "PET-OMat", "program": "the learned potential PET-OMat", "relaxed_again_from": "r²SCAN", "calculation": "harmonic phonons in a learned potential", "qualified_as": {"heat capacity": "harmonic, at constant volume, on a structure that the potential relaxed and DFT didn't, at 298 K", "standard entropy": "harmonic, on a structure that the potential relaxed and DFT didn't, at 298 K"}, "values": {"heat capacity": 22.1, "standard entropy": 24.3}, "minus_measured": {"heat capacity": -0.8, "standard entropy": 1.5}, "vCPU_hours": 0.026, "longest_run": "phonopy, phonon spectrum and thermal properties from given force constants (3 atoms): 2 s on 4 vCPUs (Intel Xeon)"}, {"method": "PET-OMat, quasi-harmonic to first order, at constant pressure, on a structure that the potential relaxed and DFT didn't, at 300 K", "program": "the learned potential PET-OMat", "relaxed_again_from": "r²SCAN", "calculation": "quasi-harmonic phonons in a learned potential", "values": {"heat capacity": 23.0}, "minus_measured": {"heat capacity": 0.1}, "vCPU_hours": 0.039, "longest_run": "The learned potential PET-OMat, relaxation, and quasi-harmonic phonons in supercells (3-atom unit cell): 27 s on 4 vCPUs (AMD EPYC)"}], "GGAs": [{"method": "PBEsol, quasi-harmonic to first order, at constant pressure, with the electrons' part, if any, at 300 K, on the crystal relaxed again in that", "program": "The DFT code; the learned potential PET-OMAD; the learned potential PET-MAD; the learned potential PET-OMat", "relaxed_again_from": "r²SCAN", "calculation": "quasi-harmonic phonons", "notes": ["Learned potentials only chose its wavevectors and screened its stability."], "values": {"heat capacity": 22.8}, "minus_measured": {"heat capacity": -0.1}, "vCPU_hours": 0.47, "longest_run": "PBEsol single point (12 atoms, 60 k-points): 25 s on 4 vCPUs (Intel Xeon)"}], "meta-GGAs": [{"method": "r²SCAN, quasi-harmonic to first order, at constant pressure, with the electrons' part, if any, at 300 K", "program": "The DFT code; the learned potential PET-OMAD; the learned potential PET-MAD; the learned potential PET-OMat", "structure_from": "r²SCAN", "calculation": "quasi-harmonic phonons", "notes": ["Learned potentials only chose its wavevectors and screened its stability."], "values": {"heat capacity": 22.5}, "minus_measured": {"heat capacity": -0.4}, "vCPU_hours": 0.5, "longest_run": "r²SCAN single point (12 atoms, 72 k-points): 21 s on 4 vCPUs (Intel Xeon)"}]}}